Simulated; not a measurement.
{"formula": "PbSiO3", "space_group": "P2/c", "property": "cell", "units": {"volume": "Å³ per atom", "a": "Å", "b": "Å", "c": "Å", "β": "degrees"}, "notes": ["The measured volume is a single paper's, mostly at room temperature, and other papers' can differ from it by 1 or 2%.", "A calculated cell leaves out zero-point and thermal expansion, unless its method names them.", "The starting structure is a measured one from the Crystallography Open Database, with 60 atoms in the primitive cell.", "The measured cell has been carried to the calculated one's setting, which needn't be its paper's.", "A method without structure_from relaxed the crystal itself. Its time sums all of its runs on this crystal, with any search of magnetic orders. A method with structure_from starts from that ground state, whose runs its time leaves out, and so does one with relaxed_again_from, which then relaxes the crystal by its own method. Runs on elements and free atoms, which many crystals share, are mostly left out too. Machines differ, so like runs' times can differ severalfold. K-points are counted before symmetry."], "measured": [{"quantity": "volume", "value": 14.93, "conditions": "at an unlisted temperature", "source": "Boucher and Peacor, Zeitschrift für Kristallographie 126, 98, 1968; COD 9008141"}, {"quantity": "a", "value": 11.23, "conditions": "at an unlisted temperature", "source": "Boucher and Peacor, Zeitschrift für Kristallographie 126, 98, 1968; COD 9008141"}, {"quantity": "b", "value": 7.08, "conditions": "at an unlisted temperature", "source": "Boucher and Peacor, Zeitschrift für Kristallographie 126, 98, 1968; COD 9008141"}, {"quantity": "c", "value": 12.951, "conditions": "at an unlisted temperature", "source": "Boucher and Peacor, Zeitschrift für Kristallographie 126, 98, 1968; COD 9008141"}, {"quantity": "β", "value": 119.57, "conditions": "at an unlisted temperature", "source": "Boucher and Peacor, Zeitschrift für Kristallographie 126, 98, 1968; COD 9008141"}], "calculated": {"learned potentials": [{"method": "MACE-MPA-0 (a learned potential that was trained on PBE), at its own relaxed structure and not DFT's", "program": "UPET 0.3.1; MACE 0.3.16; ASE 3.30", "calculation": "a look by learned potentials", "values": {"volume": 15.65}, "minus_measured": {"volume": 0.72}, "vCPU_hours": 1.3, "longest_run": "The learned potentials MACE-MPA-0, PET-MAD, PET-OMat and PET-OMATPES, relaxation in each (56 atoms): 2.2 min on 4 vCPUs (AMD EPYC)", "time_is_shared_with": ["PET-MAD", "PET-OMATPES", "PET-OMat"]}, {"method": "PET-MAD (a learned potential that was trained on r²SCAN), at its own relaxed structure and not DFT's", "program": "UPET 0.3.1; MACE 0.3.16; ASE 3.30", "calculation": "a look by learned potentials", "values": {"volume": 14.99}, "minus_measured": {"volume": 0.06}, "vCPU_hours": 1.3, "longest_run": "The learned potentials MACE-MPA-0, PET-MAD, PET-OMat and PET-OMATPES, relaxation in each (56 atoms): 2.2 min on 4 vCPUs (AMD EPYC)", "time_is_shared_with": ["PET-OMATPES", "PET-OMat", "MACE-MPA-0"]}, {"method": "PET-OMat (a learned potential that was trained on PBE), at its own relaxed structure and not DFT's", "program": "UPET 0.3.1; MACE 0.3.16; ASE 3.30", "calculation": "a look by learned potentials", "values": {"volume": 15.68}, "minus_measured": {"volume": 0.75}, "vCPU_hours": 1.3, "longest_run": "The learned potentials MACE-MPA-0, PET-MAD, PET-OMat and PET-OMATPES, relaxation in each (56 atoms): 2.2 min on 4 vCPUs (AMD EPYC)", "time_is_shared_with": ["PET-MAD", "PET-OMATPES", "MACE-MPA-0"]}, {"method": "PET-OMATPES (a learned potential that was trained on r²SCAN), at its own relaxed structure and not DFT's", "program": "UPET 0.3.1; MACE 0.3.16; ASE 3.30", "calculation": "a look by learned potentials", "values": {"volume": 14.94}, "minus_measured": {"volume": 0.01}, "vCPU_hours": 1.3, "longest_run": "The learned potentials MACE-MPA-0, PET-MAD, PET-OMat and PET-OMATPES, relaxation in each (56 atoms): 2.2 min on 4 vCPUs (AMD EPYC)", "time_is_shared_with": ["PET-MAD", "PET-OMat", "MACE-MPA-0"]}], "the local density approximation": [{"method": "LDA", "program": "our DFT code", "values": {"volume": 14.21, "a": 11.038, "b": 6.937, "c": 12.791, "β": 119.45}, "minus_measured": {"volume": -0.72, "a": -0.192, "b": -0.143, "c": -0.16, "β": -0.12}, "volume_above_measured_percent": -4.8, "vCPU_hours": 1.3, "longest_run": "Our DFT code, LDA single point (60 atoms, 48 k-points): 95 s on 16 vCPUs (Intel Xeon)"}], "GGAs": [{"method": "AM05", "program": "VASP 6.6.1", "values": {"volume": 15.31, "a": 11.319, "b": 7.111, "c": 13.12, "β": 119.57}, "minus_measured": {"volume": 0.38, "a": 0.089, "b": 0.031, "c": 0.169, "β": 0.0}, "volume_above_measured_percent": 2.5}, {"method": "BLYP", "program": "our DFT code", "values": {"volume": 16.47, "a": 11.573, "b": 7.295, "c": 13.457, "β": 119.58}, "minus_measured": {"volume": 1.54, "a": 0.343, "b": 0.215, "c": 0.506, "β": 0.01}, "volume_above_measured_percent": 10.3, "vCPU_hours": 1.6, "longest_run": "Our DFT code, BLYP single point with band energies (60 atoms, 12 k-points, bands at 58 k-points): 2.2 min on 16 vCPUs (Intel Xeon)"}, {"method": "PBE", "program": "VASP 6.6.1", "values": {"volume": 15.75, "a": 11.411, "b": 7.182, "c": 13.252, "β": 119.54}, "minus_measured": {"volume": 0.82, "a": 0.181, "b": 0.102, "c": 0.301, "β": -0.03}, "volume_above_measured_percent": 5.5}, {"method": "PBE", "program": "our DFT code", "values": {"volume": 15.74, "a": 11.415, "b": 7.184, "c": 13.239, "β": 119.53}, "minus_measured": {"volume": 0.81, "a": 0.185, "b": 0.104, "c": 0.288, "β": -0.04}, "volume_above_measured_percent": 5.5, "vCPU_hours": 1.1, "longest_run": "Our DFT code, PBE single point with band energies (60 atoms, 12 k-points, bands at 50 k-points): 75 s on 16 vCPUs (Intel Xeon)"}, {"method": "PBEsol", "program": "our DFT code", "values": {"volume": 14.88, "a": 11.202, "b": 7.046, "c": 12.988, "β": 119.46}, "minus_measured": {"volume": -0.05, "a": -0.028, "b": -0.034, "c": 0.037, "β": -0.11}, "volume_above_measured_percent": -0.3, "vCPU_hours": 1.4, "longest_run": "Our DFT code, PBEsol single point (60 atoms, 12 k-points, spin-polarised): 78 s on 16 vCPUs (Intel Xeon)"}, {"method": "PBEsol", "program": "VASP 6.6.1", "values": {"volume": 14.9, "a": 11.209, "b": 7.044, "c": 13.006, "β": 119.49}, "minus_measured": {"volume": -0.03, "a": -0.021, "b": -0.036, "c": 0.055, "β": -0.08}, "volume_above_measured_percent": -0.2}, {"method": "revPBE", "program": "our DFT code", "values": {"volume": 16.47, "a": 11.618, "b": 7.291, "c": 13.421, "β": 119.65}, "minus_measured": {"volume": 1.54, "a": 0.388, "b": 0.211, "c": 0.47, "β": 0.08}, "volume_above_measured_percent": 10.3, "vCPU_hours": 1.4, "longest_run": "Our DFT code, revPBE single point with band energies (60 atoms, 12 k-points, bands at 48 k-points): 2.4 min on 16 vCPUs (Intel Xeon)"}, {"method": "RPBE", "program": "our DFT code", "values": {"volume": 16.7, "a": 11.687, "b": 7.32, "c": 13.483, "β": 119.7}, "minus_measured": {"volume": 1.77, "a": 0.457, "b": 0.24, "c": 0.532, "β": 0.13}, "volume_above_measured_percent": 11.9, "vCPU_hours": 1.1, "longest_run": "Our DFT code, RPBE single point with band energies (60 atoms, 12 k-points, bands at 58 k-points): 70 s on 16 vCPUs (Intel Xeon)"}], "GGAs with dispersion forces": [{"method": "BEEF-vdW", "program": "VASP 6.6.1", "values": {"volume": 15.85, "a": 11.422, "b": 7.196, "c": 13.292, "β": 119.51}, "minus_measured": {"volume": 0.92, "a": 0.192, "b": 0.116, "c": 0.341, "β": -0.06}, "volume_above_measured_percent": 6.2}, {"method": "optB86b-vdW", "program": "VASP 6.6.1", "values": {"volume": 14.94, "a": 11.218, "b": 7.052, "c": 13.009, "β": 119.45}, "minus_measured": {"volume": 0.01, "a": -0.012, "b": -0.028, "c": 0.058, "β": -0.12}, "volume_above_measured_percent": 0.1}, {"method": "optB88-vdW", "program": "VASP 6.6.1", "values": {"volume": 15.07, "a": 11.243, "b": 7.075, "c": 13.054, "β": 119.43}, "minus_measured": {"volume": 0.14, "a": 0.013, "b": -0.005, "c": 0.103, "β": -0.14}, "volume_above_measured_percent": 1.0}, {"method": "PBE+D3", "program": "our DFT code", "values": {"volume": 15.02, "a": 11.231, "b": 7.069, "c": 13.033, "β": 119.41}, "minus_measured": {"volume": 0.09, "a": 0.001, "b": -0.011, "c": 0.082, "β": -0.16}, "volume_above_measured_percent": 0.7, "vCPU_hours": 1.1, "longest_run": "Our DFT code, PBE+D3 single point with band energies (60 atoms, 12 k-points, bands at 60 k-points): 86 s on 16 vCPUs (Intel Xeon)"}, {"method": "rev-vdW-DF2", "program": "VASP 6.6.1", "values": {"volume": 15.04, "a": 11.239, "b": 7.068, "c": 13.044, "β": 119.45}, "minus_measured": {"volume": 0.11, "a": 0.009, "b": -0.012, "c": 0.093, "β": -0.12}, "volume_above_measured_percent": 0.7}, {"method": "revPBE+D3", "program": "our DFT code", "values": {"volume": 14.97, "a": 11.222, "b": 7.06, "c": 13.014, "β": 119.37}, "minus_measured": {"volume": 0.04, "a": -0.008, "b": -0.02, "c": 0.063, "β": -0.2}, "volume_above_measured_percent": 0.3, "vCPU_hours": 1.1, "longest_run": "Our DFT code, revPBE+D3 single point with band energies (60 atoms, 12 k-points, bands at 51 k-points): 63 s on 16 vCPUs (Intel Xeon)"}, {"method": "rVV10", "program": "VASP 6.6.1", "values": {"volume": 15.2, "a": 11.26, "b": 7.097, "c": 13.091, "β": 119.32}, "minus_measured": {"volume": 0.27, "a": 0.03, "b": 0.017, "c": 0.14, "β": -0.25}, "volume_above_measured_percent": 1.9}, {"method": "vdW-DF-cx", "program": "VASP 6.6.1", "values": {"volume": 14.79, "a": 11.185, "b": 7.03, "c": 12.96, "β": 119.45}, "minus_measured": {"volume": -0.14, "a": -0.045, "b": -0.05, "c": 0.009, "β": -0.12}, "volume_above_measured_percent": -0.9}, {"method": "vdW-DF2", "program": "VASP 6.6.1", "values": {"volume": 16.08, "a": 11.455, "b": 7.235, "c": 13.358, "β": 119.36}, "minus_measured": {"volume": 1.15, "a": 0.225, "b": 0.155, "c": 0.407, "β": -0.21}, "volume_above_measured_percent": 7.7}, {"method": "vdW-DF3-opt2", "program": "VASP 6.6.1", "values": {"volume": 14.92, "a": 11.213, "b": 7.05, "c": 13.009, "β": 119.45}, "minus_measured": {"volume": -0.01, "a": -0.017, "b": -0.03, "c": 0.058, "β": -0.12}, "volume_above_measured_percent": 0.0}], "meta-GGAs": [{"method": "LAK", "program": "VASP 6.6.1", "values": {"volume": 15.29, "a": 11.287, "b": 7.121, "c": 13.12, "β": 119.56}, "minus_measured": {"volume": 0.36, "a": 0.057, "b": 0.041, "c": 0.169, "β": -0.01}, "volume_above_measured_percent": 2.4}, {"method": "MS2", "program": "VASP 6.6.1", "values": {"volume": 14.81, "a": 11.198, "b": 7.034, "c": 12.971, "β": 119.59}, "minus_measured": {"volume": -0.12, "a": -0.032, "b": -0.046, "c": 0.02, "β": 0.02}, "volume_above_measured_percent": -0.8}, {"method": "revTPSS", "program": "VASP 6.6.1", "values": {"volume": 15.03, "a": 11.259, "b": 7.066, "c": 13.044, "β": 119.64}, "minus_measured": {"volume": 0.1, "a": 0.029, "b": -0.014, "c": 0.093, "β": 0.07}, "volume_above_measured_percent": 0.7}, {"method": "r²SCAN", "program": "our DFT code", "values": {"volume": 14.97, "a": 11.251, "b": 7.059, "c": 13.023, "β": 119.75}, "minus_measured": {"volume": 0.04, "a": 0.021, "b": -0.021, "c": 0.072, "β": 0.18}, "volume_above_measured_percent": 0.3, "vCPU_hours": 1.9, "longest_run": "Our DFT code, r²SCAN single point with band energies (60 atoms, 12 k-points, bands at 49 k-points): 3.3 min on 16 vCPUs (Intel Xeon)"}, {"method": "r²SCAN", "program": "VASP 6.6.1", "values": {"volume": 14.97, "a": 11.248, "b": 7.058, "c": 13.032, "β": 119.75}, "minus_measured": {"volume": 0.04, "a": 0.018, "b": -0.022, "c": 0.081, "β": 0.18}, "volume_above_measured_percent": 0.3}, {"method": "r²SCAN", "program": "ABINIT 10.8.3", "values": {"volume": 14.92, "a": 11.235, "b": 7.052, "c": 13.02, "β": 119.77}, "minus_measured": {"volume": -0.01, "a": 0.005, "b": -0.028, "c": 0.069, "β": 0.2}, "volume_above_measured_percent": 0.0}, {"method": "r²SCAN+D3", "program": "our DFT code", "values": {"volume": 14.67, "a": 11.17, "b": 7.014, "c": 12.928, "β": 119.66}, "minus_measured": {"volume": -0.26, "a": -0.06, "b": -0.066, "c": -0.023, "β": 0.09}, "volume_above_measured_percent": -1.7, "vCPU_hours": 1.9, "longest_run": "Our DFT code, r²SCAN+D3 single point (60 atoms, 48 k-points): 2.2 min on 16 vCPUs (Intel Xeon)"}, {"method": "r²SCAN+D4", "program": "our DFT code", "values": {"volume": 14.78, "a": 11.199, "b": 7.034, "c": 12.956, "β": 119.66}, "minus_measured": {"volume": -0.15, "a": -0.031, "b": -0.046, "c": 0.005, "β": 0.09}, "volume_above_measured_percent": -1.0, "vCPU_hours": 0.82, "longest_run": "Our DFT code, r²SCAN+D4 single point (60 atoms, 48 k-points): 50 s on 16 vCPUs (Intel Xeon)"}, {"method": "r²SCAN+rVV10", "program": "our DFT code", "values": {"volume": 14.59, "a": 11.153, "b": 7.001, "c": 12.904, "β": 119.65}, "minus_measured": {"volume": -0.34, "a": -0.077, "b": -0.079, "c": -0.047, "β": 0.08}, "volume_above_measured_percent": -2.2, "vCPU_hours": 1.2, "longest_run": "Our DFT code, r²SCAN+rVV10 single point with band energies (60 atoms, 12 k-points, bands at 48 k-points): 79 s on 16 vCPUs (Intel Xeon)"}, {"method": "SCAN", "program": "VASP 6.6.1", "values": {"volume": 14.77, "a": 11.186, "b": 7.029, "c": 12.964, "β": 119.61}, "minus_measured": {"volume": -0.16, "a": -0.044, "b": -0.051, "c": 0.013, "β": 0.04}, "volume_above_measured_percent": -1.0}], "hybrid functionals": [{"method": "B3LYP", "program": "our DFT code", "values": {"volume": 15.9, "a": 11.474, "b": 7.204, "c": 13.304, "β": 119.83}, "minus_measured": {"volume": 0.97, "a": 0.244, "b": 0.124, "c": 0.353, "β": 0.26}, "volume_above_measured_percent": 6.5, "vCPU_hours": 3.1, "longest_run": "Our DFT code, B3LYP relaxation (60 atoms, 9 k-points, 9 steps): 2.1 min on 32 vCPUs (AMD EPYC)"}, {"method": "HSE06", "program": "our DFT code", "values": {"volume": 15.32, "a": 11.36, "b": 7.112, "c": 13.124, "β": 119.88}, "minus_measured": {"volume": 0.39, "a": 0.13, "b": 0.032, "c": 0.173, "β": 0.31}, "volume_above_measured_percent": 2.7, "vCPU_hours": 3.2, "longest_run": "Our DFT code, HSE06 relaxation (60 atoms, 9 k-points, 7 steps): 82 s on 32 vCPUs (AMD EPYC)"}, {"method": "HSE06", "program": "VASP 6.6.1", "values": {"volume": 15.29, "a": 11.354, "b": 7.113, "c": 13.101, "β": 119.86}, "minus_measured": {"volume": 0.36, "a": 0.124, "b": 0.033, "c": 0.15, "β": 0.29}, "volume_above_measured_percent": 2.4}, {"method": "HSE06+D3", "program": "our DFT code", "values": {"volume": 14.52, "a": 11.135, "b": 6.986, "c": 12.88, "β": 119.63}, "minus_measured": {"volume": -0.41, "a": -0.095, "b": -0.094, "c": -0.071, "β": 0.06}, "volume_above_measured_percent": -2.7, "vCPU_hours": 2.3, "longest_run": "Our DFT code, HSE06+D3 relaxation (60 atoms, 9 k-points, 7 steps): 1.8 min on 32 vCPUs (Intel Xeon)"}, {"method": "HSEsol", "program": "our DFT code", "values": {"volume": 14.7, "a": 11.194, "b": 7.014, "c": 12.943, "β": 119.8}, "minus_measured": {"volume": -0.23, "a": -0.036, "b": -0.066, "c": -0.008, "β": 0.23}, "volume_above_measured_percent": -1.5, "vCPU_hours": 16, "longest_run": "Our DFT code, HSEsol relaxation (60 atoms, 9 k-points, 9 steps): 24 min on 32 vCPUs (Intel Xeon)"}, {"method": "PBE0", "program": "our DFT code", "values": {"volume": 15.28, "a": 11.345, "b": 7.106, "c": 13.112, "β": 119.87}, "minus_measured": {"volume": 0.35, "a": 0.115, "b": 0.026, "c": 0.161, "β": 0.3}, "volume_above_measured_percent": 2.3, "vCPU_hours": 3.6, "longest_run": "Our DFT code, PBE0 relaxation (60 atoms, 9 k-points, 7 steps): 3.4 min on 32 vCPUs (AMD EPYC)"}, {"method": "r²SCAN0", "program": "our DFT code", "values": {"volume": 14.82, "a": 11.242, "b": 7.033, "c": 12.983, "β": 119.98}, "minus_measured": {"volume": -0.11, "a": 0.012, "b": -0.047, "c": 0.032, "β": 0.41}, "volume_above_measured_percent": -0.7, "vCPU_hours": 2.6, "longest_run": "Our DFT code, r²SCAN0 relaxation (60 atoms, 9 k-points, 7 steps): 1.9 min on 32 vCPUs (AMD EPYC)"}, {"method": "r²SCANh", "program": "our DFT code", "values": {"volume": 14.91, "a": 11.248, "b": 7.048, "c": 13.008, "β": 119.84}, "minus_measured": {"volume": -0.02, "a": 0.018, "b": -0.032, "c": 0.057, "β": 0.27}, "volume_above_measured_percent": -0.1, "vCPU_hours": 2.7, "longest_run": "Our DFT code, r²SCANh relaxation (60 atoms, 9 k-points, 6 steps): 1.9 min on 32 vCPUs (AMD EPYC)"}]}, "without_a_value": [{"methods": ["r²SCAN-L in VASP"], "why": "Our set-up doesn't run it."}, {"methods": ["OFR2 in VASP"], "why": "Our set-up doesn't run it."}]}